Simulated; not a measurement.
{"formula": "CsF", "space_group": "Fm-3m", "property": "cell", "units": {"volume": "Å³ per atom", "a": "Å"}, "notes": ["The measured volume is a single paper's, mostly at room temperature, and other papers' can differ from it by 1 or 2%.", "A calculated cell leaves out zero-point and thermal expansion, unless its method names them.", "The starting structure is a measured one from the Crystallography Open Database, with 2 atoms in the primitive cell.", "A method without structure_from relaxed the crystal itself. Its time sums all of its runs on this crystal, with any search of magnetic orders. A method with structure_from starts from that ground state, whose runs its time leaves out, and so does one with relaxed_again_from, which then relaxes the crystal by its own method. Runs on elements and free atoms, which many crystals share, are mostly left out too. Machines differ, so like runs' times can differ severalfold. K-points are counted before symmetry."], "measured": [{"quantity": "volume", "value": 27.11, "conditions": "at an unlisted temperature", "source": "Wyckoff, Crystal Structures, volume 1, 1963; COD 9008621"}, {"quantity": "a", "value": 6.008, "conditions": "at an unlisted temperature", "source": "Wyckoff, Crystal Structures, volume 1, 1963; COD 9008621"}], "calculated": {"learned potentials": [{"method": "MACE-MPA-0 (a learned potential that was trained on PBE), at its own relaxed structure and not DFT's", "program": "UPET 0.3.1; MACE 0.3.16; ASE 3.30", "calculation": "a look by learned potentials", "values": {"volume": 28.24}, "minus_measured": {"volume": 1.13}, "vCPU_hours": 0.21, "longest_run": "The learned potentials MACE-MPA-0, PET-MAD, PET-OMat and PET-OMATPES, relaxation in each (7 atoms): 45 s on 4 vCPUs (AMD EPYC)", "time_is_shared_with": ["PET-MAD", "PET-OMATPES", "PET-OMat"]}, {"method": "PET-MAD (a learned potential that was trained on r²SCAN), at its own relaxed structure and not DFT's", "program": "UPET 0.3.1; MACE 0.3.16; ASE 3.30", "calculation": "a look by learned potentials", "values": {"volume": 27.24}, "minus_measured": {"volume": 0.13}, "vCPU_hours": 0.21, "longest_run": "The learned potentials MACE-MPA-0, PET-MAD, PET-OMat and PET-OMATPES, relaxation in each (7 atoms): 45 s on 4 vCPUs (AMD EPYC)", "time_is_shared_with": ["PET-OMATPES", "PET-OMat", "MACE-MPA-0"]}, {"method": "PET-OMat (a learned potential that was trained on PBE), at its own relaxed structure and not DFT's", "program": "UPET 0.3.1; MACE 0.3.16; ASE 3.30", "calculation": "a look by learned potentials", "values": {"volume": 28.61}, "minus_measured": {"volume": 1.5}, "vCPU_hours": 0.21, "longest_run": "The learned potentials MACE-MPA-0, PET-MAD, PET-OMat and PET-OMATPES, relaxation in each (7 atoms): 45 s on 4 vCPUs (AMD EPYC)", "time_is_shared_with": ["PET-MAD", "PET-OMATPES", "MACE-MPA-0"]}, {"method": "PET-OMATPES (a learned potential that was trained on r²SCAN), at its own relaxed structure and not DFT's", "program": "UPET 0.3.1; MACE 0.3.16; ASE 3.30", "calculation": "a look by learned potentials", "values": {"volume": 27.17}, "minus_measured": {"volume": 0.06}, "vCPU_hours": 0.21, "longest_run": "The learned potentials MACE-MPA-0, PET-MAD, PET-OMat and PET-OMATPES, relaxation in each (7 atoms): 45 s on 4 vCPUs (AMD EPYC)", "time_is_shared_with": ["PET-MAD", "PET-OMat", "MACE-MPA-0"]}], "the local density approximation": [{"method": "LDA", "program": "our DFT code", "values": {"volume": 24.54, "a": 5.812}, "minus_measured": {"volume": -2.57, "a": -0.196}, "volume_above_measured_percent": -9.5, "vCPU_hours": 0.017, "longest_run": "Our DFT code, LDA single point (2 atoms, 6×6×6 k-mesh, spin-polarised): 5 s on 4 vCPUs (Intel Xeon)"}], "GGAs": [{"method": "AM05", "program": "VASP 6.6.1", "values": {"volume": 27.71, "a": 6.052}, "minus_measured": {"volume": 0.6, "a": 0.044}, "volume_above_measured_percent": 2.2}, {"method": "BLYP", "program": "our DFT code", "values": {"volume": 30.02, "a": 6.216}, "minus_measured": {"volume": 2.91, "a": 0.208}, "volume_above_measured_percent": 10.7, "vCPU_hours": 0.0089, "longest_run": "Our DFT code, BLYP relaxation (2 atoms, 6×6×6 k-mesh, 5 steps): 3 s on 4 vCPUs (Intel Xeon)"}, {"method": "PBE", "program": "VASP 6.6.1", "values": {"volume": 28.62, "a": 6.118}, "minus_measured": {"volume": 1.51, "a": 0.11}, "volume_above_measured_percent": 5.6}, {"method": "PBE", "program": "our DFT code", "values": {"volume": 28.64, "a": 6.119}, "minus_measured": {"volume": 1.53, "a": 0.111}, "volume_above_measured_percent": 5.6, "vCPU_hours": 0.0078, "longest_run": "Our DFT code, PBE single point (2 atoms, 6×6×6 k-mesh, spin-polarised): 2 s on 4 vCPUs (AMD EPYC)"}, {"method": "PBEsol", "program": "our DFT code", "values": {"volume": 26.41, "a": 5.956}, "minus_measured": {"volume": -0.7, "a": -0.052}, "volume_above_measured_percent": -2.6, "vCPU_hours": 0.019, "longest_run": "Our DFT code, PBEsol relaxation (2 atoms, 6×6×6 k-mesh, 4 steps): 11 s on 4 vCPUs (Intel Xeon)"}, {"method": "PBEsol", "program": "VASP 6.6.1", "values": {"volume": 26.43, "a": 5.958}, "minus_measured": {"volume": -0.68, "a": -0.05}, "volume_above_measured_percent": -2.5}, {"method": "revPBE", "program": "our DFT code", "values": {"volume": 31.03, "a": 6.284}, "minus_measured": {"volume": 3.92, "a": 0.276}, "volume_above_measured_percent": 14.5, "vCPU_hours": 0.016, "longest_run": "Our DFT code, revPBE relaxation (2 atoms, 6×6×6 k-mesh, 3 steps): 9 s on 4 vCPUs (Intel Xeon)"}, {"method": "RPBE", "program": "our DFT code", "values": {"volume": 31.62, "a": 6.325}, "minus_measured": {"volume": 4.51, "a": 0.317}, "volume_above_measured_percent": 16.7, "vCPU_hours": 0.011, "longest_run": "Our DFT code, RPBE relaxation (2 atoms, 6×6×6 k-mesh, 5 steps): 3 s on 4 vCPUs (Intel Xeon)"}, {"method": "PBEsol, at 300 K with vibrations, on the crystal relaxed again in that", "program": "Our DFT code; the learned potential PET-OMAD; the learned potential PET-MAD; the learned potential PET-OMat", "relaxed_again_from": "r²SCAN", "calculation": "quasi-harmonic phonons", "notes": ["Learned potentials only chose its wavevectors and screened its stability."], "values": {"volume": 27.37}, "details": {"volume": "and 26.41 without them"}, "minus_measured": {"volume": 0.26}, "vCPU_hours": 0.5, "longest_run": "Our DFT code, PBEsol single point (12 atoms, 36 k-points): 27 s on 4 vCPUs (Intel Xeon)"}], "GGAs with dispersion forces": [{"method": "BEEF-vdW", "program": "VASP 6.6.1", "values": {"volume": 29.95, "a": 6.211}, "minus_measured": {"volume": 2.84, "a": 0.203}, "volume_above_measured_percent": 10.5}, {"method": "optB86b-vdW", "program": "VASP 6.6.1", "values": {"volume": 26.83, "a": 5.988}, "minus_measured": {"volume": -0.28, "a": -0.02}, "volume_above_measured_percent": -1.0}, {"method": "optB88-vdW", "program": "VASP 6.6.1", "values": {"volume": 26.9, "a": 5.993}, "minus_measured": {"volume": -0.21, "a": -0.015}, "volume_above_measured_percent": -0.8}, {"method": "PBE+D3", "program": "our DFT code", "values": {"volume": 27.66, "a": 6.049}, "minus_measured": {"volume": 0.55, "a": 0.041}, "volume_above_measured_percent": 2.0, "vCPU_hours": 0.011, "longest_run": "Our DFT code, PBE+D3 relaxation (2 atoms, 6×6×6 k-mesh, 4 steps): 3 s on 4 vCPUs (AMD EPYC)"}, {"method": "rev-vdW-DF2", "program": "VASP 6.6.1", "values": {"volume": 27.02, "a": 6.002}, "minus_measured": {"volume": -0.09, "a": -0.006}, "volume_above_measured_percent": -0.3}, {"method": "revPBE+D3", "program": "our DFT code", "values": {"volume": 29.11, "a": 6.153}, "minus_measured": {"volume": 2.0, "a": 0.145}, "volume_above_measured_percent": 7.4, "vCPU_hours": 0.012, "longest_run": "Our DFT code, revPBE+D3 relaxation (2 atoms, 6×6×6 k-mesh, 4 steps): 5 s on 4 vCPUs (Intel Xeon)"}, {"method": "rVV10", "program": "VASP 6.6.1", "values": {"volume": 26.85, "a": 5.989}, "minus_measured": {"volume": -0.26, "a": -0.019}, "volume_above_measured_percent": -0.9}, {"method": "vdW-DF-cx", "program": "VASP 6.6.1", "values": {"volume": 26.86, "a": 5.99}, "minus_measured": {"volume": -0.25, "a": -0.018}, "volume_above_measured_percent": -0.9}, {"method": "vdW-DF2", "program": "VASP 6.6.1", "values": {"volume": 28.76, "a": 6.127}, "minus_measured": {"volume": 1.65, "a": 0.119}, "volume_above_measured_percent": 6.1}, {"method": "vdW-DF3-opt2", "program": "VASP 6.6.1", "values": {"volume": 26.63, "a": 5.972}, "minus_measured": {"volume": -0.48, "a": -0.036}, "volume_above_measured_percent": -1.8}], "meta-GGAs": [{"method": "LAK", "program": "VASP 6.6.1", "values": {"volume": 27.06, "a": 6.005}, "minus_measured": {"volume": -0.05, "a": -0.003}, "volume_above_measured_percent": -0.2}, {"method": "MS2", "program": "VASP 6.6.1", "values": {"volume": 27.27, "a": 6.02}, "minus_measured": {"volume": 0.16, "a": 0.012}, "volume_above_measured_percent": 0.6}, {"method": "revTPSS", "program": "VASP 6.6.1", "values": {"volume": 27.87, "a": 6.064}, "minus_measured": {"volume": 0.76, "a": 0.056}, "volume_above_measured_percent": 2.8}, {"method": "r²SCAN", "program": "our DFT code", "values": {"volume": 27.16, "a": 6.012}, "minus_measured": {"volume": 0.05, "a": 0.004}, "volume_above_measured_percent": 0.2, "vCPU_hours": 0.026, "longest_run": "Our DFT code, r²SCAN relaxation (2 atoms, 6×6×6 k-mesh, 2 steps): 10 s on 4 vCPUs (Intel Xeon)"}, {"method": "r²SCAN", "program": "VASP 6.6.1", "values": {"volume": 27.17, "a": 6.013}, "minus_measured": {"volume": 0.06, "a": 0.005}, "volume_above_measured_percent": 0.2}, {"method": "r²SCAN", "program": "ABINIT 10.8.3", "values": {"volume": 27.39, "a": 6.029}, "minus_measured": {"volume": 0.28, "a": 0.021}, "volume_above_measured_percent": 1.0}, {"method": "r²SCAN+D3", "program": "our DFT code", "values": {"volume": 26.74, "a": 5.981}, "minus_measured": {"volume": -0.37, "a": -0.027}, "volume_above_measured_percent": -1.3, "vCPU_hours": 0.017, "longest_run": "Our DFT code, r²SCAN+D3 relaxation (2 atoms, 6×6×6 k-mesh, 4 steps): 4 s on 4 vCPUs (Intel Xeon)"}, {"method": "r²SCAN+D4", "program": "our DFT code", "values": {"volume": 26.95, "a": 5.996}, "minus_measured": {"volume": -0.16, "a": -0.012}, "volume_above_measured_percent": -0.6, "vCPU_hours": 0.018, "longest_run": "Our DFT code, r²SCAN+D4 relaxation (2 atoms, 6×6×6 k-mesh, 4 steps): 7 s on 4 vCPUs (Intel Xeon)"}, {"method": "r²SCAN+rVV10", "program": "our DFT code", "values": {"volume": 26.32, "a": 5.949}, "minus_measured": {"volume": -0.79, "a": -0.059}, "volume_above_measured_percent": -2.9, "vCPU_hours": 0.052, "longest_run": "Our DFT code, r²SCAN+rVV10 relaxation (2 atoms, 6×6×6 k-mesh, 4 steps): 27 s on 4 vCPUs (Intel Xeon)"}, {"method": "r²SCAN-L", "program": "VASP 6.6.1", "values": {"volume": 26.99, "a": 5.999}, "minus_measured": {"volume": -0.12, "a": -0.009}, "volume_above_measured_percent": -0.4}, {"method": "SCAN", "program": "VASP 6.6.1", "values": {"volume": 26.81, "a": 5.986}, "minus_measured": {"volume": -0.3, "a": -0.022}, "volume_above_measured_percent": -1.1}, {"method": "r²SCAN, at 300 K with vibrations", "program": "Our DFT code; the learned potential PET-OMAD; the learned potential PET-MAD; the learned potential PET-OMat", "structure_from": "r²SCAN", "calculation": "quasi-harmonic phonons", "notes": ["Learned potentials only chose its wavevectors and screened its stability."], "values": {"volume": 28.04}, "details": {"volume": "and 27.16 without them"}, "minus_measured": {"volume": 0.93}, "vCPU_hours": 1.5, "longest_run": "Our DFT code, r²SCAN single point (12 atoms, 3×3×3 k-mesh): 85 s on 4 vCPUs (Intel Xeon)"}], "hybrid functionals": [{"method": "B3LYP", "program": "our DFT code", "values": {"volume": 28.97, "a": 6.142}, "minus_measured": {"volume": 1.86, "a": 0.134}, "volume_above_measured_percent": 6.9, "vCPU_hours": 0.17, "longest_run": "Our DFT code, B3LYP relaxation (2 atoms, 4×4×4 k-mesh, 4 steps): 27 s on 16 vCPUs (Intel Xeon)"}, {"method": "HSE06", "program": "our DFT code", "values": {"volume": 27.99, "a": 6.073}, "minus_measured": {"volume": 0.88, "a": 0.065}, "volume_above_measured_percent": 3.3, "vCPU_hours": 0.094, "longest_run": "Our DFT code, r²SCAN relaxation (2 atoms, 6×6×6 k-mesh, 2 steps): 10 s on 4 vCPUs (Intel Xeon)"}, {"method": "HSE06", "program": "VASP 6.6.1", "values": {"volume": 27.9, "a": 6.066}, "minus_measured": {"volume": 0.79, "a": 0.058}, "volume_above_measured_percent": 2.9}, {"method": "HSE06+D3", "program": "our DFT code", "values": {"volume": 26.32, "a": 5.949}, "minus_measured": {"volume": -0.79, "a": -0.059}, "volume_above_measured_percent": -2.9, "vCPU_hours": 0.12, "longest_run": "Our DFT code, r²SCAN+rVV10 relaxation (2 atoms, 6×6×6 k-mesh, 4 steps): 27 s on 4 vCPUs (Intel Xeon)"}, {"method": "HSEsol", "program": "our DFT code", "values": {"volume": 26.26, "a": 5.944}, "minus_measured": {"volume": -0.85, "a": -0.064}, "volume_above_measured_percent": -3.1, "vCPU_hours": 0.091, "longest_run": "Our DFT code, r²SCAN relaxation (2 atoms, 6×6×6 k-mesh, 2 steps): 10 s on 4 vCPUs (Intel Xeon)"}, {"method": "PBE0", "program": "our DFT code", "values": {"volume": 27.9, "a": 6.066}, "minus_measured": {"volume": 0.79, "a": 0.058}, "volume_above_measured_percent": 2.9, "vCPU_hours": 0.12, "longest_run": "Our DFT code, PBE0 relaxation (2 atoms, 4×4×4 k-mesh, 3 steps): 17 s on 16 vCPUs (Intel Xeon)"}, {"method": "r²SCAN0", "program": "our DFT code", "values": {"volume": 26.79, "a": 5.985}, "minus_measured": {"volume": -0.32, "a": -0.023}, "volume_above_measured_percent": -1.2, "vCPU_hours": 0.07, "longest_run": "Our DFT code, r²SCAN relaxation (2 atoms, 6×6×6 k-mesh, 2 steps): 10 s on 4 vCPUs (Intel Xeon)"}, {"method": "r²SCANh", "program": "our DFT code", "values": {"volume": 27.01, "a": 6.001}, "minus_measured": {"volume": -0.1, "a": -0.007}, "volume_above_measured_percent": -0.3, "vCPU_hours": 0.12, "longest_run": "Our DFT code, r²SCANh relaxation (2 atoms, 4×4×4 k-mesh, 3 steps): 14 s on 16 vCPUs (Intel Xeon)"}], "quantum Monte Carlo and coupled clusters": [{"method": "AFQMC", "program": "Our DFT code; VASP 6.6.1", "structure_from": "r²SCAN", "calculation": "AFQMC on the volume", "qualified_as": {"volume": "in a supercell of 8 atoms, carried to the infinite crystal by the RPA"}, "uncertainty_of_the_calculation": {"volume": 0.35}, "notes": ["Our DFT code calculated the energy by auxiliary-field quantum Monte Carlo (AFQMC) at 24.57, 27.16 and 30.02 Å³ per atom, in a supercell of 8 atoms at one k-point, with a basis made from PBEsol's orbitals. VASP carried it to the infinite crystal by the random-phase approximation (RPA) on Hartree–Fock orbitals."], "values": {"volume": 26.27}, "minus_measured": {"volume": -0.84}}]}, "without_a_value": [{"methods": ["OFR2 in VASP"], "why": "Our set-up doesn't run it."}]}